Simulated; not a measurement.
{"formula": "FeGe", "space_group": "P6/mmm", "property": "magnetic order and moments", "units": {"spin moment of Fe": "μB"}, "notes": ["A real order can be non-collinear, or repeat over a longer distance than any of the few arrangements that are calculated.", "An ordered moment that is measured by neutrons includes the orbital part, and in an antiferromagnet is lowered by zero-point fluctuations of the spins, while a calculated one is the spin within a sphere.", "An atom's calculated moment is the spin within a sphere whose radius is about 0.4 of its shortest bond. That isn't what is measured: in an ionic crystal it leaves out part of the ion's spin, a tenth in one test. So no difference from a measured moment is worked out.", "A calculated order is given here only by its sort, so an antiferromagnetic one may have another pattern than the measured one.", "A ground state's magnetic order is among collinear orders.", "A ground state's spin moment of Fe is of the spin within an atomic sphere.", "A hybrid's magnetic order is among a few collinear orders from r²SCAN's search.", "The starting structure is a calculated one from the Materials Project, with 6 atoms in the primitive cell.", "Each ground state has the lowest of a few collinear magnetic orders, which needn't be the real crystal's.", "A method without structure_from relaxed the crystal itself. Its time sums all of its runs on this crystal, with any search of magnetic orders. A method with structure_from starts from that ground state, whose runs its time leaves out, and so does one with relaxed_again_from, which then relaxes the crystal by its own method. Runs on elements and free atoms, which many crystals share, are mostly left out too. Machines differ, so like runs' times can differ severalfold. K-points are counted before symmetry."], "measured": [{"quantity": "magnetic order", "value": "antiferromagnetic", "conditions": "in a double cone about c, at 4.2 K, by neutron diffraction, on a single crystal", "source": "Bernhard et al., Journal of Physics F: Metal Physics, 1984"}, {"quantity": "ordered moment of Fe", "value": 1.7, "conditions": "roughly", "source": "quoted by Shi et al., Communications Physics, 2025"}], "calculated": {"the local density approximation": [{"method": "LDA", "program": "our DFT code", "values": {"magnetic order": "antiferromagnetic", "spin moment of Fe": 1.25}, "vCPU_hours": 0.92, "longest_run": "Our DFT code, LDA single point (12 atoms, 245 k-points, spin-polarised, light settings): 2.4 min on 4 vCPUs (AMD EPYC)"}], "GGAs": [{"method": "AM05", "program": "VASP 6.6.1", "values": {"magnetic order": "antiferromagnetic", "spin moment of Fe": 1.39}}, {"method": "BLYP", "program": "our DFT code", "values": {"magnetic order": "antiferromagnetic", "spin moment of Fe": 1.58}, "vCPU_hours": 0.76, "longest_run": "Our DFT code, BLYP single point (12 atoms, 216 k-points, spin-polarised, light settings): 32 s on 4 vCPUs (AMD EPYC)"}, {"method": "PBE", "program": "VASP 6.6.1", "values": {"magnetic order": "antiferromagnetic", "spin moment of Fe": 1.53}}, {"method": "PBE", "program": "our DFT code", "values": {"magnetic order": "antiferromagnetic", "spin moment of Fe": 1.5}, "vCPU_hours": 0.95, "longest_run": "Our DFT code, PBE relaxation (12 atoms, 320 k-points, spin-polarised, 4 steps): 75 s on 16 vCPUs (Intel Xeon)"}, {"method": "PBEsol", "program": "our DFT code", "values": {"magnetic order": "antiferromagnetic", "spin moment of Fe": 1.39}, "vCPU_hours": 1.2, "longest_run": "Our DFT code, PBEsol single point (12 atoms, 245 k-points, spin-polarised, light settings): 2.5 min on 4 vCPUs (AMD EPYC)"}, {"method": "PBEsol", "program": "VASP 6.6.1", "values": {"magnetic order": "antiferromagnetic", "spin moment of Fe": 1.4}}, {"method": "revPBE", "program": "our DFT code", "values": {"magnetic order": "antiferromagnetic", "spin moment of Fe": 1.58}, "vCPU_hours": 1.2, "longest_run": "Our DFT code, revPBE relaxation (12 atoms, 320 k-points, spin-polarised, 7 steps): 2.3 min on 16 vCPUs (AMD EPYC)"}, {"method": "RPBE", "program": "our DFT code", "values": {"magnetic order": "antiferromagnetic", "spin moment of Fe": 1.61}, "vCPU_hours": 0.93, "longest_run": "Our DFT code, RPBE single point (12 atoms, 216 k-points, spin-polarised, light settings): 32 s on 4 vCPUs (AMD EPYC)"}], "GGAs with dispersion forces": [{"method": "BEEF-vdW", "program": "VASP 6.6.1", "values": {"magnetic order": "antiferromagnetic", "spin moment of Fe": 1.78}}, {"method": "optB86b-vdW", "program": "VASP 6.6.1", "values": {"magnetic order": "antiferromagnetic", "spin moment of Fe": 1.47}}, {"method": "optB88-vdW", "program": "VASP 6.6.1", "values": {"magnetic order": "antiferromagnetic", "spin moment of Fe": 1.49}}, {"method": "PBE+D3", "program": "our DFT code", "values": {"magnetic order": "antiferromagnetic", "spin moment of Fe": 1.44}, "vCPU_hours": 0.87, "longest_run": "Our DFT code, PBE+D3 single point (12 atoms, 245 k-points, spin-polarised, light settings): 1.9 min on 4 vCPUs (AMD EPYC)"}, {"method": "rev-vdW-DF2", "program": "VASP 6.6.1", "values": {"magnetic order": "antiferromagnetic", "spin moment of Fe": 1.46}}, {"method": "revPBE+D3", "program": "our DFT code", "values": {"magnetic order": "antiferromagnetic", "spin moment of Fe": 1.44}, "vCPU_hours": 0.93, "longest_run": "Our DFT code, revPBE+D3 single point (12 atoms, 245 k-points, spin-polarised, light settings): 43 s on 16 vCPUs (AMD EPYC)"}, {"method": "rVV10", "program": "VASP 6.6.1", "values": {"magnetic order": "antiferromagnetic", "spin moment of Fe": 1.5}}, {"method": "vdW-DF-cx", "program": "VASP 6.6.1", "values": {"magnetic order": "antiferromagnetic", "spin moment of Fe": 1.44}}, {"method": "vdW-DF2", "program": "VASP 6.6.1", "values": {"magnetic order": "antiferromagnetic", "spin moment of Fe": 1.65}}, {"method": "vdW-DF3-opt2", "program": "VASP 6.6.1", "values": {"magnetic order": "antiferromagnetic", "spin moment of Fe": 1.45}}], "meta-GGAs": [{"method": "LAK", "program": "VASP 6.6.1", "values": {"magnetic order": "ferromagnetic", "spin moment of Fe": 2.79}}, {"method": "MS2", "program": "VASP 6.6.1", "notes": ["In our tests on magnetic metals, MS2's runs in VASP on one structure settled in states up to 0.17 eV per atom apart."], "values": {"magnetic order": "antiferromagnetic", "spin moment of Fe": 1.31}}, {"method": "revTPSS", "program": "VASP 6.6.1", "values": {"magnetic order": "antiferromagnetic", "spin moment of Fe": 1.54}}, {"method": "r²SCAN", "program": "our DFT code", "qualified_as": {"magnetic order": "undecided"}, "notes": ["In our tests r²SCAN made most magnetic metals' net moments too large, a few by over half. A weak moment can be several times too large, and even a large one may not be real."], "values": {"magnetic order": "antiferromagnetic", "spin moment of Fe": 2.34}, "vCPU_hours": 0.8, "longest_run": "Our DFT code, r²SCAN relaxation (12 atoms, 256 k-points, spin-polarised, 7 steps): 1.7 min on 4 vCPUs (Intel Xeon 6975P-C)"}, {"method": "r²SCAN", "program": "VASP 6.6.1", "qualified_as": {"magnetic order": "undecided"}, "notes": ["In our tests r²SCAN made most magnetic metals' net moments too large, a few by over half. A weak moment can be several times too large, and even a large one may not be real."], "values": {"magnetic order": "antiferromagnetic", "spin moment of Fe": 2.35}}, {"method": "r²SCAN", "program": "ABINIT 10.8.3", "qualified_as": {"magnetic order": "undecided"}, "notes": ["In our tests r²SCAN made most magnetic metals' net moments too large, a few by over half. A weak moment can be several times too large, and even a large one may not be real."], "values": {"magnetic order": "antiferromagnetic", "spin moment of Fe": 2.37}}, {"method": "r²SCAN+D3", "program": "our DFT code", "qualified_as": {"magnetic order": "undecided"}, "notes": ["In our tests, without D3, r²SCAN made most magnetic metals' net moments too large, a few by over half. A weak moment can be several times too large, and even a large one may not be real."], "values": {"magnetic order": "antiferromagnetic", "spin moment of Fe": 2.28}, "vCPU_hours": 1.6, "longest_run": "Our DFT code, r²SCAN+D3 relaxation (12 atoms, 256 k-points, spin-polarised, 7 steps): 87 s on 16 vCPUs (Intel Xeon)"}, {"method": "r²SCAN+D4", "program": "our DFT code", "qualified_as": {"magnetic order": "undecided"}, "notes": ["In our tests, without D4, r²SCAN made most magnetic metals' net moments too large, a few by over half. A weak moment can be several times too large, and even a large one may not be real."], "values": {"magnetic order": "antiferromagnetic", "spin moment of Fe": 2.3}, "vCPU_hours": 0.92, "longest_run": "Our DFT code, r²SCAN+D4 relaxation (12 atoms, 256 k-points, spin-polarised, 7 steps): 38 s on 16 vCPUs (Intel Xeon)"}, {"method": "r²SCAN+rVV10", "program": "our DFT code", "qualified_as": {"magnetic order": "undecided"}, "notes": ["In our tests, without rVV10, r²SCAN made most magnetic metals' net moments too large, a few by over half. A weak moment can be several times too large, and even a large one may not be real."], "values": {"magnetic order": "antiferromagnetic", "spin moment of Fe": 2.3}, "vCPU_hours": 1.4, "longest_run": "Our DFT code, r²SCAN+rVV10 relaxation (12 atoms, 256 k-points, spin-polarised, 7 steps): 61 s on 16 vCPUs (AMD EPYC)"}], "hybrid functionals": [{"method": "B3LYP", "program": "our DFT code", "notes": ["In a magnetic alloy or element, B3LYP has several states of the d orbitals, and one of lower symmetry may lie below this one. In our tests in HSE06 one did in four of eight such metals, by 0.04 to 0.21 eV per atom. Opposed spins can themselves lower the symmetry and reach such a state, so the difference between the two orders may be off by as much."], "values": {"magnetic order": "ferromagnetic", "spin moment of Fe": 2.85}, "vCPU_hours": 15, "longest_run": "Our DFT code, B3LYP relaxation (12 atoms, 75 k-points, spin-polarised, 5 steps): 14 min on 16 vCPUs (Intel Xeon)"}, {"method": "HSE06", "program": "our DFT code", "notes": ["In a magnetic alloy or element, HSE06 has several states of the d orbitals, and one of lower symmetry may lie below this one. In our tests in HSE06 one did in four of eight such metals, by 0.04 to 0.21 eV per atom. Opposed spins can themselves lower the symmetry and reach such a state, so the difference between the two orders may be off by as much."], "values": {"magnetic order": "ferromagnetic", "spin moment of Fe": 2.94}, "vCPU_hours": 9.8, "longest_run": "Our DFT code, HSE06 relaxation (12 atoms, 75 k-points, spin-polarised, 6 steps): 14 min on 16 vCPUs (Intel Xeon)"}, {"method": "HSE06+D3", "program": "our DFT code", "qualified_as": {"magnetic order": "undecided"}, "notes": ["In a magnetic alloy or element, HSE06+D3 has several states of the d orbitals, and one of lower symmetry may lie below this one. In our tests in HSE06 one did in four of eight such metals, by 0.04 to 0.21 eV per atom. Opposed spins can themselves lower the symmetry and reach such a state, so the difference between the two orders may be off by as much."], "values": {"magnetic order": "ferromagnetic", "spin moment of Fe": 2.83}, "vCPU_hours": 11, "longest_run": "Our DFT code, HSE06+D3 relaxation (12 atoms, 75 k-points, spin-polarised, 7 steps): 17 min on 16 vCPUs (Intel Xeon)"}, {"method": "HSEsol", "program": "our DFT code", "qualified_as": {"magnetic order": "undecided"}, "notes": ["In a magnetic alloy or element, HSEsol has several states of the d orbitals, and one of lower symmetry may lie below this one. In our tests in HSE06 one did in four of eight such metals, by 0.04 to 0.21 eV per atom. Opposed spins can themselves lower the symmetry and reach such a state, so the difference between the two orders may be off by as much."], "values": {"magnetic order": "ferromagnetic", "spin moment of Fe": 2.82}, "vCPU_hours": 7.2, "longest_run": "Our DFT code, HSEsol relaxation (6 atoms, 150 k-points, spin-polarised, 4 steps): 6.1 min on 16 vCPUs (AMD EPYC)"}, {"method": "PBE0", "program": "our DFT code", "notes": ["In a magnetic alloy or element, PBE0 has several states of the d orbitals, and one of lower symmetry may lie below this one. In our tests in HSE06 one did in four of eight such metals, by 0.04 to 0.21 eV per atom. Opposed spins can themselves lower the symmetry and reach such a state, so the difference between the two orders may be off by as much."], "values": {"magnetic order": "ferromagnetic", "spin moment of Fe": 2.9}, "vCPU_hours": 15, "longest_run": "Our DFT code, PBE0 relaxation (6 atoms, 150 k-points, spin-polarised, 7 steps): 18 min on 16 vCPUs (Intel Xeon)"}, {"method": "r²SCAN0", "program": "our DFT code", "notes": ["In a magnetic alloy or element, r²SCAN0 has several states of the d orbitals, and one of lower symmetry may lie below this one. In our tests in HSE06 one did in four of eight such metals, by 0.04 to 0.21 eV per atom. Opposed spins can themselves lower the symmetry and reach such a state, so the difference between the two orders may be off by as much."], "values": {"magnetic order": "ferromagnetic", "spin moment of Fe": 3.05}, "vCPU_hours": 13, "longest_run": "Our DFT code, r²SCAN0 relaxation (12 atoms, 75 k-points, spin-polarised, 5 steps): 11 min on 16 vCPUs (AMD EPYC)"}, {"method": "r²SCANh", "program": "our DFT code", "qualified_as": {"magnetic order": "undecided"}, "notes": ["In a magnetic alloy or element, r²SCANh has several states of the d orbitals, and one of lower symmetry may lie below this one. In our tests in HSE06 one did in four of eight such metals, by 0.04 to 0.21 eV per atom. Opposed spins can themselves lower the symmetry and reach such a state, so the difference between the two orders may be off by as much."], "values": {"magnetic order": "ferromagnetic", "spin moment of Fe": 2.8}, "vCPU_hours": 7.2, "longest_run": "Our DFT code, r²SCANh relaxation (6 atoms, 150 k-points, spin-polarised, 8 steps): 6.9 min on 16 vCPUs (AMD EPYC)"}]}, "without_a_value": [{"methods": ["PBE+U in our DFT code"], "why": "Our set-up doesn't run it: PBE+U's Hubbard U and elements' energies were fitted to oxides, and don't hold in an alloy."}, {"methods": ["SCAN in VASP"], "why": "Our set-up doesn't run it."}, {"methods": ["r²SCAN-L in VASP"], "why": "It gave no result. The electrons did not reach self-consistency."}, {"methods": ["OFR2 in VASP"], "why": "It gave no result. The electrons settled in another state when the bands were calculated."}]}